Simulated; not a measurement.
{"formula": "Rh", "space_group": "Fm-3m", "property": "heat capacity and entropy", "units": {"heat capacity": "J/(K·mol of atoms)", "standard entropy": "J/(K·mol of atoms)"}, "notes": ["A measured heat capacity is at constant pressure, and so tends to lie above one at constant volume. It also includes any share of the spins and of the conduction electrons.", "A measured entropy includes any share of the spins and of the conduction electrons, and what expansion adds, which a value at a fixed volume leaves out.", "The starting structure is a measured one from the Crystallography Open Database, with 1 atom in the primitive cell.", "A method without structure_from relaxed the crystal itself. Its time sums all of its runs on this crystal, with any search of magnetic orders. A method with structure_from starts from that ground state, whose runs its time leaves out, and so does one with relaxed_again_from, which then relaxes the crystal by its own method. Runs on elements and free atoms, which many crystals share, are mostly left out too. Machines differ, so like runs' times can differ severalfold. K-points are counted before symmetry."], "measured": [{"quantity": "heat capacity", "value": 25, "conditions": "at 298.15 K, from a thermochemical table", "source": "quoted by the CRC Handbook of Chemistry and Physics, 2000"}, {"quantity": "standard entropy", "value": 31.5, "conditions": "at 298.15 K, from a thermochemical table", "source": "quoted by the CRC Handbook of Chemistry and Physics, 2000"}], "calculated": {"learned potentials": [{"method": "PET-MAD, quasi-harmonic to first order, at constant pressure, on a structure that the potential relaxed and DFT didn't, at 300 K", "program": "the learned potential PET-MAD", "relaxed_again_from": "r²SCAN", "calculation": "quasi-harmonic phonons in a learned potential", "values": {"heat capacity": 24.4}, "minus_measured": {"heat capacity": -0.6}, "vCPU_hours": 0.05, "longest_run": "The learned potential PET-MAD, relaxation, and quasi-harmonic phonons in supercells (1-atom unit cell): 31 s on 4 vCPUs (AMD EPYC)"}, {"method": "PET-OMAD, quasi-harmonic to first order, at constant pressure, on a structure that the potential relaxed and DFT didn't, at 300 K", "program": "the learned potential PET-OMAD", "relaxed_again_from": "r²SCAN", "calculation": "quasi-harmonic phonons in a learned potential", "values": {"heat capacity": 23.8}, "minus_measured": {"heat capacity": -1.2}, "vCPU_hours": 0.04, "longest_run": "The learned potential PET-OMAD, relaxation, and quasi-harmonic phonons in supercells (1-atom unit cell): 21 s on 4 vCPUs (AMD EPYC)"}, {"method": "PET-OMat, quasi-harmonic to first order, at constant pressure, on a structure that the potential relaxed and DFT didn't, at 300 K", "program": "the learned potential PET-OMat", "relaxed_again_from": "r²SCAN", "calculation": "quasi-harmonic phonons in a learned potential", "values": {"heat capacity": 24.1}, "minus_measured": {"heat capacity": -0.9}, "vCPU_hours": 0.04, "longest_run": "The learned potential PET-OMat, relaxation, and quasi-harmonic phonons in supercells (1-atom unit cell): 26 s on 4 vCPUs (Intel Xeon)"}], "GGAs": [{"method": "PBEsol, quasi-harmonic to first order, at constant pressure, with the electrons' part, if any, at 300 K, on the crystal relaxed again in that", "program": "The DFT code; the learned potential PET-OMAD; the learned potential PET-MAD; the learned potential PET-OMat", "relaxed_again_from": "r²SCAN", "calculation": "quasi-harmonic phonons", "notes": ["Learned potentials only chose its wavevectors and screened its stability."], "values": {"heat capacity": 24.7}, "minus_measured": {"heat capacity": -0.3}, "vCPU_hours": 0.21, "longest_run": "PBEsol single point (6 atoms, 336 k-points): 16 s on 4 vCPUs (Intel Xeon)"}], "meta-GGAs": [{"method": "r²SCAN, quasi-harmonic to first order, at constant pressure, with the electrons' part, if any, at 300 K", "program": "The DFT code; the learned potential PET-OMAD; the learned potential PET-MAD; the learned potential PET-OMat", "structure_from": "r²SCAN", "calculation": "quasi-harmonic phonons", "notes": ["Learned potentials only chose its wavevectors and screened its stability."], "values": {"heat capacity": 24.9}, "minus_measured": {"heat capacity": -0.1}, "vCPU_hours": 0.53, "longest_run": "r²SCAN single point (6 atoms, 7×7×7 k-mesh): 58 s on 4 vCPUs (Intel Xeon)"}]}}